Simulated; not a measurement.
{"formula": "YCu", "space_group": "Pm-3m", "property": "formation and cohesive energy", "units": {"formation energy": "eV per atom", "cohesive energy": "eV per atom"}, "notes": ["A measured enthalpy of formation is usually for about 298 K, and from the elements in their standard states. It includes zero-point motion and the heat that the compound and its elements take up from 0 K, which a calculated formation energy leaves out.", "The starting structure is a calculated one from the Materials Project, with 2 atoms in the primitive cell.", "A method without structure_from relaxed the crystal itself. Its time sums all of its runs on this crystal, with any search of magnetic orders. A method with structure_from starts from that ground state, whose runs its time leaves out, and so does one with relaxed_again_from, which then relaxes the crystal by its own method. Runs on elements and free atoms, which many crystals share, are mostly left out too. Machines differ, so like runs' times can differ severalfold. K-points are counted before symmetry."], "measured": [{"quantity": "enthalpy of formation", "value": -0.2, "conditions": "taken here to be of the form with space group Pm-3m", "source": "quoted by Nepal et al., arXiv:2007.11150, 2020"}, {"quantity": "cohesive energy", "value": 4.13, "conditions": "as an enthalpy, which we made from the first enthalpy of formation above and the elements' measured enthalpies of atomisation at 298 K", "source": "for the elements, Li, A Compendium of Geochemistry, 2000, Table I-2, mostly from the NBS tables of 1982; Cox et al., CODATA Key Values for Thermodynamics, 1989", "remark": "Vibrations, and the free atoms' spin–orbit coupling, usually put such a value below the cohesive energy that is calculated without them, most of all with light or with heavy elements."}], "calculated": {"learned potentials": [{"method": "MACE-MPA-0 (a learned potential that was trained on PBE), at its own relaxed structure and not DFT's", "program": "UPET 0.3.1; MACE 0.3.16; ASE 3.30", "values": {"formation energy": -0.245}, "minus_measured": {"formation energy": -0.045}, "vCPU_hours": 0.63, "longest_run": "The learned potentials MACE-MPA-0, PET-MAD, PET-OMat and PET-OMATPES, relaxation in each (16 atoms): 46 s on 4 vCPUs (AMD EPYC)", "time_is_shared_with": ["PET-MAD", "PET-OMATPES", "PET-OMat"]}, {"method": "PET-MAD (a learned potential that was trained on r²SCAN), at its own relaxed structure and not DFT's", "program": "UPET 0.3.1; MACE 0.3.16; ASE 3.30", "values": {"formation energy": -0.23}, "minus_measured": {"formation energy": -0.03}, "vCPU_hours": 0.63, "longest_run": "The learned potentials MACE-MPA-0, PET-MAD, PET-OMat and PET-OMATPES, relaxation in each (16 atoms): 46 s on 4 vCPUs (AMD EPYC)", "time_is_shared_with": ["PET-OMATPES", "PET-OMat", "MACE-MPA-0"]}, {"method": "PET-OMat (a learned potential that was trained on PBE), at its own relaxed structure and not DFT's", "program": "UPET 0.3.1; MACE 0.3.16; ASE 3.30", "values": {"formation energy": -0.254}, "minus_measured": {"formation energy": -0.054}, "vCPU_hours": 0.63, "longest_run": "The learned potentials MACE-MPA-0, PET-MAD, PET-OMat and PET-OMATPES, relaxation in each (16 atoms): 46 s on 4 vCPUs (AMD EPYC)", "time_is_shared_with": ["PET-MAD", "PET-OMATPES", "MACE-MPA-0"]}, {"method": "PET-OMATPES (a learned potential that was trained on r²SCAN), at its own relaxed structure and not DFT's", "program": "UPET 0.3.1; MACE 0.3.16; ASE 3.30", "values": {"formation energy": -0.242}, "minus_measured": {"formation energy": -0.042}, "vCPU_hours": 0.63, "longest_run": "The learned potentials MACE-MPA-0, PET-MAD, PET-OMat and PET-OMATPES, relaxation in each (16 atoms): 46 s on 4 vCPUs (AMD EPYC)", "time_is_shared_with": ["PET-MAD", "PET-OMat", "MACE-MPA-0"]}], "the local density approximation": [{"method": "LDA", "program": "our DFT code", "notes": ["Its PAW files were made for PBE, and in tests two programs' LDA formation energies typically differed by 0.01 eV per atom, and by 0.02 in oxides."], "values": {"formation energy": -0.226}, "minus_measured": {"formation energy": -0.026}, "vCPU_hours": 0.12, "longest_run": "Our DFT code, LDA single point (4 atoms, 1,024 k-points, spin-polarised, light settings): 18 s on 4 vCPUs (Intel Xeon)"}], "GGAs": [{"method": "BLYP", "program": "our DFT code", "values": {"formation energy": -0.351}, "minus_measured": {"formation energy": -0.151}, "vCPU_hours": 0.087, "longest_run": "Our DFT code, BLYP single point (4 atoms, 864 k-points, spin-polarised, light settings): 18 s on 4 vCPUs (Intel Xeon)"}, {"method": "PBE", "program": "VASP 6.6.1", "values": {"formation energy": -0.255}, "minus_measured": {"formation energy": -0.055}}, {"method": "PBE", "program": "our DFT code", "values": {"formation energy": -0.253}, "minus_measured": {"formation energy": -0.053}, "vCPU_hours": 0.091, "longest_run": "Our DFT code, PBE single point (4 atoms, 864 k-points, spin-polarised, light settings): 20 s on 4 vCPUs (Intel Xeon)"}, {"method": "PBEsol", "program": "our DFT code", "values": {"formation energy": -0.224}, "minus_measured": {"formation energy": -0.024}, "vCPU_hours": 0.078, "longest_run": "Our DFT code, PBEsol relaxation (2 atoms, 5,324 k-points, 4 steps): 10 s on 4 vCPUs (AMD EPYC)"}, {"method": "PBEsol", "program": "VASP 6.6.1", "values": {"formation energy": -0.226}, "minus_measured": {"formation energy": -0.026}}, {"method": "revPBE", "program": "our DFT code", "values": {"formation energy": -0.255}, "minus_measured": {"formation energy": -0.055}, "vCPU_hours": 0.098, "longest_run": "Our DFT code, revPBE relaxation (2 atoms, 5,324 k-points, 4 steps): 27 s on 4 vCPUs (Intel Xeon)"}, {"method": "RPBE", "program": "our DFT code", "values": {"formation energy": -0.257}, "minus_measured": {"formation energy": -0.057}, "vCPU_hours": 0.096, "longest_run": "Our DFT code, RPBE single point (4 atoms, 9×9×9 k-mesh, spin-polarised, light settings): 10 s on 4 vCPUs (Intel Xeon)"}], "GGAs with dispersion forces": [{"method": "BEEF-vdW", "program": "VASP 6.6.1", "values": {"formation energy": -0.283}, "minus_measured": {"formation energy": -0.083}}, {"method": "optB86b-vdW", "program": "VASP 6.6.1", "values": {"formation energy": -0.276}, "minus_measured": {"formation energy": -0.076}}, {"method": "PBE+D3", "program": "our DFT code", "values": {"formation energy": -0.214}, "minus_measured": {"formation energy": -0.014}, "vCPU_hours": 0.074, "longest_run": "Our DFT code, PBE+D3 relaxation (2 atoms, 5,324 k-points, 4 steps): 8 s on 4 vCPUs (AMD EPYC)"}, {"method": "rev-vdW-DF2", "program": "VASP 6.6.1", "values": {"formation energy": -0.285}, "minus_measured": {"formation energy": -0.085}}, {"method": "revPBE+D3", "program": "our DFT code", "values": {"formation energy": -0.164}, "minus_measured": {"formation energy": 0.036}, "vCPU_hours": 0.087, "longest_run": "Our DFT code, revPBE+D3 relaxation (2 atoms, 2,000 k-points, 6 steps): 19 s on 4 vCPUs (Intel Xeon)"}, {"method": "rVV10", "program": "VASP 6.6.1", "values": {"formation energy": -0.277}, "minus_measured": {"formation energy": -0.077}}, {"method": "vdW-DF-cx", "program": "VASP 6.6.1", "values": {"formation energy": -0.26}, "minus_measured": {"formation energy": -0.06}}, {"method": "vdW-DF2", "program": "VASP 6.6.1", "values": {"formation energy": -0.373}, "minus_measured": {"formation energy": -0.173}}, {"method": "vdW-DF3-opt2", "program": "VASP 6.6.1", "values": {"formation energy": -0.286}, "minus_measured": {"formation energy": -0.086}}, {"method": "BEEF-vdW, with its ensemble's spread", "program": "VASP 6.6.1", "relaxed_again_from": "r²SCAN", "uncertainty_of_the_calculation": {"formation energy": 0.08}, "values": {"formation energy": -0.283}, "minus_measured": {"formation energy": -0.083}}], "meta-GGAs": [{"method": "LAK", "program": "VASP 6.6.1", "notes": ["Its formation energy is from hcp Y (space group P6_3/mmc, ferromagnetic in LAK, unlike the real metal) and fcc Cu (space group Fm-3m)."], "values": {"formation energy": -0.193}, "minus_measured": {"formation energy": 0.007}}, {"method": "MS2", "program": "VASP 6.6.1", "notes": ["Its formation energy is from hcp Y (space group P6_3/mmc, ferromagnetic in MS2, unlike the real metal) and fcc Cu (space group Fm-3m)."], "values": {"formation energy": -0.203}, "minus_measured": {"formation energy": -0.003}}, {"method": "revTPSS", "program": "VASP 6.6.1", "notes": ["In our tests this functional took one or more elements, which it isn't run on, to energies that seem too low by over 0.1 eV per atom. A compound could do the same."], "values": {"formation energy": -0.18}, "minus_measured": {"formation energy": 0.02}}, {"method": "r²SCAN", "program": "our DFT code", "notes": ["Its formation energy is from hcp Y (space group P6_3/mmc, ferromagnetic in r²SCAN, unlike the real metal; the moments lower it by about 40 meV per atom) and fcc Cu (space group Fm-3m)."], "values": {"formation energy": -0.222, "cohesive energy": 4.23}, "minus_measured": {"formation energy": -0.022, "cohesive energy": 0.1}, "vCPU_hours": 0.099, "longest_run": "Our DFT code, r²SCAN single point (4 atoms, 864 k-points, spin-polarised, light settings): 12 s on 4 vCPUs (AMD EPYC)"}, {"method": "r²SCAN", "program": "VASP 6.6.1", "notes": ["Its formation energy is from hcp Y (space group P6_3/mmc, ferromagnetic in r²SCAN, unlike the real metal; the moments lower it by about 40 meV per atom) and fcc Cu (space group Fm-3m)."], "values": {"formation energy": -0.223, "cohesive energy": 4.24}, "minus_measured": {"formation energy": -0.023, "cohesive energy": 0.11}}, {"method": "r²SCAN", "program": "ABINIT 10.8.3", "notes": ["Its formation energy is from hcp Y (space group P6_3/mmc, ferromagnetic in r²SCAN, unlike the real metal; the moments lower it by about 40 meV per atom) and fcc Cu (space group Fm-3m)."], "values": {"formation energy": -0.229}, "minus_measured": {"formation energy": -0.029}}, {"method": "r²SCAN+D3", "program": "our DFT code", "notes": ["Its formation energy is from hcp Y (space group P6_3/mmc, ferromagnetic in r²SCAN+D3, unlike the real metal; the moments lower it by about 40 meV per atom) and fcc Cu (space group Fm-3m)."], "values": {"formation energy": -0.205}, "minus_measured": {"formation energy": -0.005}, "vCPU_hours": 0.087, "longest_run": "Our DFT code, r²SCAN+D3 relaxation (2 atoms, 5,324 k-points, 4 steps): 12 s on 4 vCPUs (AMD EPYC)"}, {"method": "r²SCAN+D4", "program": "our DFT code", "notes": ["Its formation energy is from hcp Y (space group P6_3/mmc, ferromagnetic in r²SCAN+D4, unlike the real metal; the moments lower it by about 40 meV per atom) and fcc Cu (space group Fm-3m)."], "values": {"formation energy": -0.2}, "minus_measured": {"formation energy": 0.0}, "vCPU_hours": 0.12, "longest_run": "Our DFT code, r²SCAN+D4 single point (4 atoms, 864 k-points, spin-polarised, light settings): 20 s on 4 vCPUs (Intel Xeon)"}, {"method": "r²SCAN+rVV10", "program": "our DFT code", "notes": ["Its formation energy is from hcp Y (space group P6_3/mmc, ferromagnetic in r²SCAN+rVV10, unlike the real metal; the moments lower it by about 40 meV per atom) and fcc Cu (space group Fm-3m)."], "values": {"formation energy": -0.215, "cohesive energy": 4.45}, "minus_measured": {"formation energy": -0.015, "cohesive energy": 0.32}, "vCPU_hours": 0.11, "longest_run": "Our DFT code, r²SCAN+rVV10 relaxation (2 atoms, 5,324 k-points, 2 steps): 24 s on 4 vCPUs (Intel Xeon)"}, {"method": "SCAN", "program": "VASP 6.6.1", "notes": ["Its formation energy is from hcp Y (space group P6_3/mmc, ferromagnetic in SCAN, unlike the real metal) and fcc Cu (space group Fm-3m)."], "values": {"formation energy": -0.288}, "minus_measured": {"formation energy": -0.088}}], "hybrid functionals": [{"method": "B3LYP", "program": "our DFT code", "notes": ["Its formation energy is from hcp Y (space group P6_3/mmc, antiferromagnetic in the lowest state that our search found in B3LYP, unlike the real metal) and fcc Cu (space group Fm-3m)."], "values": {"formation energy": -0.329}, "minus_measured": {"formation energy": -0.129}, "vCPU_hours": 0.84, "longest_run": "Our DFT code, B3LYP relaxation (2 atoms, 11×11×11 k-mesh, 5 steps): 2.8 min on 16 vCPUs (AMD EPYC)"}, {"method": "HSE06", "program": "our DFT code", "notes": ["Its formation energy is from hcp Y (space group P6_3/mmc, ferromagnetic in the lowest state that our search found in HSE06, unlike the real metal; the moments lower it by about 50 meV per atom) and fcc Cu (space group Fm-3m)."], "values": {"formation energy": -0.224}, "minus_measured": {"formation energy": -0.024}, "vCPU_hours": 0.45, "longest_run": "Our DFT code, HSE06 relaxation (2 atoms, 11×11×11 k-mesh, 4 steps): 77 s on 16 vCPUs (AMD EPYC)"}, {"method": "HSE06+D3", "program": "our DFT code", "notes": ["Its formation energy is from hcp Y (space group P6_3/mmc, antiferromagnetic in the lowest state that our search found in HSE06+D3, unlike the real metal) and fcc Cu (space group Fm-3m)."], "values": {"formation energy": -0.212}, "minus_measured": {"formation energy": -0.012}, "vCPU_hours": 0.52, "longest_run": "Our DFT code, HSE06+D3 relaxation (2 atoms, 1,024 k-points, 4 steps): 91 s on 16 vCPUs (Intel Xeon)"}, {"method": "HSEsol", "program": "our DFT code", "notes": ["Its formation energy is from hcp Y (space group P6_3/mmc, ferromagnetic in the lowest state that our search found in HSEsol, unlike the real metal) and fcc Cu (space group Fm-3m)."], "values": {"formation energy": -0.221}, "minus_measured": {"formation energy": -0.021}, "vCPU_hours": 0.65, "longest_run": "Our DFT code, HSEsol relaxation (2 atoms, 11×11×11 k-mesh, 4 steps): 2.0 min on 16 vCPUs (Intel Xeon)"}, {"method": "PBE0", "program": "our DFT code", "notes": ["Its formation energy is from hcp Y (space group P6_3/mmc, ferromagnetic in the lowest state that our search found in PBE0, unlike the real metal) and fcc Cu (space group Fm-3m)."], "values": {"formation energy": -0.215}, "minus_measured": {"formation energy": -0.015}, "vCPU_hours": 0.77, "longest_run": "Our DFT code, PBE0 relaxation (2 atoms, 11×11×11 k-mesh, 4 steps): 2.4 min on 16 vCPUs (Intel Xeon)"}, {"method": "r²SCAN0", "program": "our DFT code", "notes": ["Its formation energy is from hcp Y (space group P6_3/mmc, antiferromagnetic in the lowest state that our search found in r²SCAN0, unlike the real metal) and fcc Cu (space group Fm-3m)."], "values": {"formation energy": -0.195}, "minus_measured": {"formation energy": 0.005}, "vCPU_hours": 0.69, "longest_run": "Our DFT code, r²SCAN0 relaxation (2 atoms, 11×11×11 k-mesh, 4 steps): 2.2 min on 16 vCPUs (Intel Xeon)"}, {"method": "r²SCANh", "program": "our DFT code", "notes": ["Its formation energy is from hcp Y (space group P6_3/mmc, ferromagnetic in the lowest state that our search found in r²SCANh, unlike the real metal; the moments lower it by about 75 meV per atom) and fcc Cu (space group Fm-3m)."], "values": {"formation energy": -0.213}, "minus_measured": {"formation energy": -0.013}, "vCPU_hours": 0.48, "longest_run": "Our DFT code, r²SCANh relaxation (2 atoms, 11×11×11 k-mesh, 4 steps): 85 s on 16 vCPUs (AMD EPYC)"}], "the RPA": [{"method": "RPA", "program": "VASP 6.6.1", "structure_from": "r²SCAN", "uncertainty_of_the_calculation": {"formation energy": 0.03, "cohesive energy": 0.15}, "notes": ["The RPA's orbitals, r²SCAN's and not PBEsol's, were chosen here partly because they matched measured energies and volumes slightly better, in tests that may have included this crystal."], "values": {"formation energy": -0.24, "cohesive energy": 4.01}, "minus_measured": {"formation energy": -0.04, "cohesive energy": -0.12}}]}, "without_a_value": [{"methods": ["AM05 in VASP"], "why": "Our set-up doesn't run it."}, {"methods": ["optB88-vdW in VASP"], "why": "Our set-up doesn't run it."}, {"methods": ["r²SCAN-L in VASP"], "why": "Our set-up doesn't run it."}, {"methods": ["OFR2 in VASP"], "why": "Our set-up doesn't run it."}, {"methods": ["AFQMC on cohesion, on r²SCAN in our DFT code"], "why": "Our set-up doesn't run it: As it's set up here, AFQMC walks closed shells at one k-point, so it takes only an insulator without moments, and this crystal isn't one."}, {"methods": ["diffusion Monte Carlo on cohesion, on r²SCAN in our DFT code"], "why": "Our set-up doesn't run it: As it's set up here, diffusion Monte Carlo takes only an insulator without moments, and this crystal isn't one."}]}